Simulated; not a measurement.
{"formula": "PtGe", "space_group": "Pnma", "property": "Sommerfeld coefficient", "units": {"Sommerfeld coefficient": "mJ/(mol K²)"}, "notes": ["A measured coefficient includes the enhancement of the electrons' mass by phonons and by spin fluctuations.", "The measured volume is a single paper's, mostly at room temperature, and other papers' can differ from it by 1 or 2%.", "A value from a ground state's bands leaves out spin–orbit coupling.", "The starting structure is a measured one from the Crystallography Open Database, with 8 atoms in the primitive cell.", "A method without structure_from relaxed the crystal itself. Its time sums all of its runs on this crystal, with any search of magnetic orders. A method with structure_from starts from that ground state, whose runs its time leaves out, and so does one with relaxed_again_from, which then relaxes the crystal by its own method. Runs on elements and free atoms, which many crystals share, are mostly left out too. Machines differ, so like runs' times can differ severalfold. K-points are counted before symmetry."], "measured": [{"quantity": "Sommerfeld coefficient", "value": 1.39, "conditions": "below 6 K, from the heat capacity, on a polycrystal", "source": "Hirai et al., arXiv:1803.07238, 2018"}], "calculated": {"the local density approximation": [{"method": "LDA's bands alone, averaged over about 0.1 eV", "program": "our DFT code", "values": {"Sommerfeld coefficient": 1.14}, "minus_measured": {"Sommerfeld coefficient": -0.25}, "volume_above_measured_percent": -1.5, "vCPU_hours": 0.11, "longest_run": "Our DFT code, LDA single point with band energies (8 atoms, 350 k-points, bands at 310 k-points): 27 s on 4 vCPUs (Intel Xeon)"}], "GGAs": [{"method": "AM05's bands alone, averaged over about 0.1 eV", "program": "VASP 6.6.1", "values": {"Sommerfeld coefficient": 1.19}, "minus_measured": {"Sommerfeld coefficient": -0.2}, "volume_above_measured_percent": 0.0}, {"method": "BLYP's bands alone, averaged over about 0.1 eV", "program": "our DFT code", "values": {"Sommerfeld coefficient": 1.53}, "minus_measured": {"Sommerfeld coefficient": 0.14}, "volume_above_measured_percent": 13.2, "vCPU_hours": 0.17, "longest_run": "Our DFT code, BLYP relaxation (8 atoms, 300 k-points, 8 steps): 29 s on 4 vCPUs (Intel Xeon)"}, {"method": "PBE's bands alone, averaged over about 0.1 eV", "program": "VASP 6.6.1", "values": {"Sommerfeld coefficient": 1.28}, "minus_measured": {"Sommerfeld coefficient": -0.11}, "volume_above_measured_percent": 5.1}, {"method": "PBE's bands alone, averaged over about 0.1 eV", "program": "our DFT code", "values": {"Sommerfeld coefficient": 1.25}, "minus_measured": {"Sommerfeld coefficient": -0.14}, "volume_above_measured_percent": 5.0, "vCPU_hours": 0.23, "longest_run": "Our DFT code, PBE single point (8 atoms, 648 k-points): 23 s on 4 vCPUs (Intel Xeon)"}, {"method": "PBEsol's bands alone, averaged over about 0.1 eV", "program": "our DFT code", "values": {"Sommerfeld coefficient": 1.18}, "minus_measured": {"Sommerfeld coefficient": -0.21}, "volume_above_measured_percent": 0.6, "vCPU_hours": 0.098, "longest_run": "Our DFT code, PBEsol single point with band energies (8 atoms, 350 k-points, bands at 305 k-points): 23 s on 4 vCPUs (Intel Xeon)"}, {"method": "PBEsol's bands alone, averaged over about 0.1 eV", "program": "VASP 6.6.1", "values": {"Sommerfeld coefficient": 1.2}, "minus_measured": {"Sommerfeld coefficient": -0.19}, "volume_above_measured_percent": 0.7}, {"method": "revPBE's bands alone, averaged over about 0.1 eV", "program": "our DFT code", "values": {"Sommerfeld coefficient": 1.27}, "minus_measured": {"Sommerfeld coefficient": -0.12}, "volume_above_measured_percent": 6.4, "vCPU_hours": 0.17, "longest_run": "Our DFT code, revPBE relaxation (8 atoms, 300 k-points, 6 steps): 24 s on 4 vCPUs (Intel Xeon)"}, {"method": "RPBE's bands alone, averaged over about 0.1 eV", "program": "our DFT code", "values": {"Sommerfeld coefficient": 1.3}, "minus_measured": {"Sommerfeld coefficient": -0.09}, "volume_above_measured_percent": 7.1, "vCPU_hours": 0.15, "longest_run": "Our DFT code, RPBE relaxation (8 atoms, 300 k-points, 6 steps): 24 s on 4 vCPUs (Intel Xeon)"}], "GGAs with dispersion forces": [{"method": "BEEF-vdW's bands alone, averaged over about 0.1 eV", "program": "VASP 6.6.1", "values": {"Sommerfeld coefficient": 1.3}, "minus_measured": {"Sommerfeld coefficient": -0.09}, "volume_above_measured_percent": 7.1}, {"method": "optB86b-vdW's bands alone, averaged over about 0.1 eV", "program": "VASP 6.6.1", "values": {"Sommerfeld coefficient": 1.23}, "minus_measured": {"Sommerfeld coefficient": -0.16}, "volume_above_measured_percent": 2.9}, {"method": "optB88-vdW's bands alone, averaged over about 0.1 eV", "program": "VASP 6.6.1", "values": {"Sommerfeld coefficient": 1.27}, "minus_measured": {"Sommerfeld coefficient": -0.12}, "volume_above_measured_percent": 5.7}, {"method": "PBE+D3's bands alone, averaged over about 0.1 eV", "program": "our DFT code", "values": {"Sommerfeld coefficient": 1.18}, "minus_measured": {"Sommerfeld coefficient": -0.21}, "volume_above_measured_percent": 1.3, "vCPU_hours": 0.12, "longest_run": "Our DFT code, PBE+D3 single point with band energies (8 atoms, 350 k-points, bands at 271 k-points): 20 s on 4 vCPUs (Intel Xeon)"}, {"method": "rev-vdW-DF2's bands alone, averaged over about 0.1 eV", "program": "VASP 6.6.1", "values": {"Sommerfeld coefficient": 1.24}, "minus_measured": {"Sommerfeld coefficient": -0.15}, "volume_above_measured_percent": 3.4}, {"method": "revPBE+D3's bands alone, averaged over about 0.1 eV", "program": "our DFT code", "values": {"Sommerfeld coefficient": 1.13}, "minus_measured": {"Sommerfeld coefficient": -0.26}, "volume_above_measured_percent": -0.6, "vCPU_hours": 0.089, "longest_run": "Our DFT code, revPBE+D3 single point with band energies (8 atoms, 350 k-points, bands at 310 k-points): 26 s on 4 vCPUs (Intel Xeon)"}, {"method": "rVV10's bands alone, averaged over about 0.1 eV", "program": "VASP 6.6.1", "values": {"Sommerfeld coefficient": 1.36}, "minus_measured": {"Sommerfeld coefficient": -0.03}, "volume_above_measured_percent": 9.2}, {"method": "vdW-DF-cx's bands alone, averaged over about 0.1 eV", "program": "VASP 6.6.1", "values": {"Sommerfeld coefficient": 1.21}, "minus_measured": {"Sommerfeld coefficient": -0.18}, "volume_above_measured_percent": 1.2}, {"method": "vdW-DF2's bands alone, averaged over about 0.1 eV", "program": "VASP 6.6.1", "values": {"Sommerfeld coefficient": 1.77}, "minus_measured": {"Sommerfeld coefficient": 0.38}, "volume_above_measured_percent": 19.6}, {"method": "vdW-DF3-opt2's bands alone, averaged over about 0.1 eV", "program": "VASP 6.6.1", "values": {"Sommerfeld coefficient": 1.24}, "minus_measured": {"Sommerfeld coefficient": -0.15}, "volume_above_measured_percent": 3.1}], "meta-GGAs": [{"method": "LAK's bands alone, averaged over about 0.1 eV", "program": "VASP 6.6.1", "values": {"Sommerfeld coefficient": 1.17}, "minus_measured": {"Sommerfeld coefficient": -0.22}, "volume_above_measured_percent": 6.6}, {"method": "MS2's bands alone, averaged over about 0.1 eV", "program": "VASP 6.6.1", "values": {"Sommerfeld coefficient": 1.16}, "minus_measured": {"Sommerfeld coefficient": -0.23}, "volume_above_measured_percent": -0.5}, {"method": "OFR2's bands alone, averaged over about 0.1 eV", "program": "VASP 6.6.1", "values": {"Sommerfeld coefficient": 1.19}, "minus_measured": {"Sommerfeld coefficient": -0.2}, "volume_above_measured_percent": 0.9}, {"method": "revTPSS's bands alone, averaged over about 0.1 eV", "program": "VASP 6.6.1", "values": {"Sommerfeld coefficient": 1.17}, "minus_measured": {"Sommerfeld coefficient": -0.22}, "volume_above_measured_percent": -0.1}, {"method": "r²SCAN's bands alone, averaged over about 0.1 eV", "program": "our DFT code", "values": {"Sommerfeld coefficient": 1.12}, "minus_measured": {"Sommerfeld coefficient": -0.27}, "volume_above_measured_percent": 2.1, "vCPU_hours": 0.27, "longest_run": "Our DFT code, r²SCAN single point (8 atoms, 648 k-points): 44 s on 4 vCPUs (Intel Xeon)"}, {"method": "r²SCAN's bands alone, averaged over about 0.1 eV", "program": "VASP 6.6.1", "values": {"Sommerfeld coefficient": 1.15}, "minus_measured": {"Sommerfeld coefficient": -0.24}, "volume_above_measured_percent": 2.2}, {"method": "r²SCAN's bands alone, averaged over about 0.1 eV", "program": "ABINIT 10.8.3", "values": {"Sommerfeld coefficient": 1.15}, "minus_measured": {"Sommerfeld coefficient": -0.24}, "volume_above_measured_percent": 2.7}, {"method": "r²SCAN+D3's bands alone, averaged over about 0.1 eV", "program": "our DFT code", "values": {"Sommerfeld coefficient": 1.09}, "minus_measured": {"Sommerfeld coefficient": -0.3}, "volume_above_measured_percent": 0.5, "vCPU_hours": 0.28, "longest_run": "Our DFT code, r²SCAN+D3 single point with band energies (8 atoms, 350 k-points, bands at 305 k-points): 31 s on 16 vCPUs (Intel Xeon)"}, {"method": "r²SCAN+D4's bands alone, averaged over about 0.1 eV", "program": "our DFT code", "values": {"Sommerfeld coefficient": 1.1}, "minus_measured": {"Sommerfeld coefficient": -0.29}, "volume_above_measured_percent": 1.1, "vCPU_hours": 0.2, "longest_run": "Our DFT code, r²SCAN+D4 single point (8 atoms, 672 k-points): 29 s on 4 vCPUs (Intel Xeon)"}, {"method": "r²SCAN+rVV10's bands alone, averaged over about 0.1 eV", "program": "our DFT code", "values": {"Sommerfeld coefficient": 1.09}, "minus_measured": {"Sommerfeld coefficient": -0.3}, "volume_above_measured_percent": 0.9, "vCPU_hours": 0.22, "longest_run": "Our DFT code, r²SCAN+rVV10 relaxation (8 atoms, 300 k-points, 6 steps): 19 s on 16 vCPUs (Intel Xeon)"}, {"method": "r²SCAN-L's bands alone, averaged over about 0.1 eV", "program": "VASP 6.6.1", "values": {"Sommerfeld coefficient": 1.24}, "minus_measured": {"Sommerfeld coefficient": -0.15}, "volume_above_measured_percent": 4.5}, {"method": "SCAN's bands alone, averaged over about 0.1 eV", "program": "VASP 6.6.1", "values": {"Sommerfeld coefficient": 1.1}, "minus_measured": {"Sommerfeld coefficient": -0.29}, "volume_above_measured_percent": -0.3}]}}